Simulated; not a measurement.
{"formula": "ZnSe", "space_group": "F-43m", "property": "optical phonons", "units": {"highest phonon at Γ without LO–TO splitting": "cm⁻¹"}, "notes": ["A measured frequency includes anharmonicity, which a harmonic one leaves out, and a mode that the measurement doesn't see can lie higher.", "The starting structure is a measured one from the Crystallography Open Database, with 2 atoms in the primitive cell.", "A method without structure_from relaxed the crystal itself. Its time sums all of its runs on this crystal, with any search of magnetic orders. A method with structure_from starts from that ground state, whose runs its time leaves out, and so does one with relaxed_again_from, which then relaxes the crystal by its own method. Runs on elements and free atoms, which many crystals share, are mostly left out too. Machines differ, so like runs' times can differ severalfold. K-points are counted before symmetry."], "measured": [{"quantity": "highest zone-centre phonon that isn't an LO mode", "value": 205, "conditions": "at room temperature, by Raman scattering, on a film", "source": "Lin et al., Journal of Applied Physics, 2007"}], "calculated": {"learned potentials": [{"method": "PET-MAD, harmonic, on a structure that the potential relaxed and DFT didn't", "program": "the learned potential PET-MAD", "relaxed_again_from": "r²SCAN", "calculation": "harmonic phonons in a learned potential", "values": {"highest phonon at Γ without LO–TO splitting": 208}, "minus_measured": {"highest phonon at Γ without LO–TO splitting": 3}, "vCPU_hours": 0.026, "longest_run": "phonopy, phonon spectrum and thermal properties from given force constants (2 atoms): 2 s on 4 vCPUs (AMD EPYC)"}, {"method": "PET-OMAD, harmonic, on a structure that the potential relaxed and DFT didn't", "program": "the learned potential PET-OMAD", "relaxed_again_from": "r²SCAN", "calculation": "harmonic phonons in a learned potential", "values": {"highest phonon at Γ without LO–TO splitting": 208}, "minus_measured": {"highest phonon at Γ without LO–TO splitting": 3}, "vCPU_hours": 0.021, "longest_run": "phonopy, phonon dispersion from given force constants (2 atoms): 2 s on 4 vCPUs (AMD EPYC)"}, {"method": "PET-OMat, harmonic, on a structure that the potential relaxed and DFT didn't", "program": "the learned potential PET-OMat", "relaxed_again_from": "r²SCAN", "calculation": "harmonic phonons in a learned potential", "values": {"highest phonon at Γ without LO–TO splitting": 195}, "minus_measured": {"highest phonon at Γ without LO–TO splitting": -10}, "vCPU_hours": 0.017, "longest_run": "phonopy, phonon spectrum and thermal properties from given force constants (2 atoms): 2 s on 4 vCPUs (AMD EPYC)"}], "the local density approximation": [{"method": "LDA", "program": "our DFT code", "structure_from": "LDA", "calculation": "lattice dynamics at Γ", "values": {"highest phonon at Γ without LO–TO splitting": 218}, "minus_measured": {"highest phonon at Γ without LO–TO splitting": 13}, "vCPU_hours": 0.0044, "longest_run": "Our DFT code, LDA DFPT Γ-point phonons with their ground state (2 atoms, 8×8×8 k-mesh): 4 s on 4 vCPUs (Intel Xeon)"}], "GGAs": [{"method": "AM05", "program": "VASP 6.6.1", "structure_from": "AM05", "calculation": "lattice dynamics at Γ", "values": {"highest phonon at Γ without LO–TO splitting": 205}, "minus_measured": {"highest phonon at Γ without LO–TO splitting": 0}}, {"method": "BLYP", "program": "our DFT code", "structure_from": "BLYP", "calculation": "lattice dynamics at Γ", "values": {"highest phonon at Γ without LO–TO splitting": 179}, "minus_measured": {"highest phonon at Γ without LO–TO splitting": -26}, "vCPU_hours": 0.016, "longest_run": "Our DFT code, BLYP DFPT Γ-point phonons with their ground state (2 atoms, 432 k-points): 14 s on 4 vCPUs (Intel Xeon)"}, {"method": "PBE", "program": "our DFT code", "structure_from": "PBE", "calculation": "lattice dynamics at Γ", "values": {"highest phonon at Γ without LO–TO splitting": 194}, "minus_measured": {"highest phonon at Γ without LO–TO splitting": -11}, "vCPU_hours": 0.0067, "longest_run": "Our DFT code, PBE DFPT Γ-point phonons with their ground state (2 atoms, 8×8×8 k-mesh): 6 s on 4 vCPUs (Intel Xeon)"}, {"method": "PBEsol", "program": "our DFT code", "structure_from": "PBEsol", "calculation": "lattice dynamics at Γ", "values": {"highest phonon at Γ without LO–TO splitting": 209}, "minus_measured": {"highest phonon at Γ without LO–TO splitting": 4}, "vCPU_hours": 0.0044, "longest_run": "Our DFT code, PBEsol DFPT Γ-point phonons with their ground state (2 atoms, 8×8×8 k-mesh): 4 s on 4 vCPUs (Intel Xeon)"}, {"method": "revPBE", "program": "our DFT code", "structure_from": "revPBE", "calculation": "lattice dynamics at Γ", "values": {"highest phonon at Γ without LO–TO splitting": 187}, "minus_measured": {"highest phonon at Γ without LO–TO splitting": -18}, "vCPU_hours": 0.0044, "longest_run": "Our DFT code, revPBE DFPT Γ-point phonons with their ground state (2 atoms, 432 k-points): 4 s on 4 vCPUs (Intel Xeon)"}, {"method": "RPBE", "program": "our DFT code", "structure_from": "RPBE", "calculation": "lattice dynamics at Γ", "values": {"highest phonon at Γ without LO–TO splitting": 184}, "minus_measured": {"highest phonon at Γ without LO–TO splitting": -21}, "vCPU_hours": 0.0056, "longest_run": "Our DFT code, RPBE DFPT Γ-point phonons with their ground state (2 atoms, 432 k-points): 5 s on 4 vCPUs (Intel Xeon)"}], "GGAs with dispersion forces": [{"method": "BEEF-vdW", "program": "VASP 6.6.1", "structure_from": "BEEF-vdW", "calculation": "lattice dynamics at Γ", "values": {"highest phonon at Γ without LO–TO splitting": 188}, "minus_measured": {"highest phonon at Γ without LO–TO splitting": -17}}, {"method": "optB86b-vdW", "program": "VASP 6.6.1", "structure_from": "optB86b-vdW", "calculation": "lattice dynamics at Γ", "values": {"highest phonon at Γ without LO–TO splitting": 202}, "minus_measured": {"highest phonon at Γ without LO–TO splitting": -3}}, {"method": "optB88-vdW", "program": "VASP 6.6.1", "structure_from": "optB88-vdW", "calculation": "lattice dynamics at Γ", "values": {"highest phonon at Γ without LO–TO splitting": 198}, "minus_measured": {"highest phonon at Γ without LO–TO splitting": -7}}, {"method": "PBE+D3", "program": "our DFT code", "structure_from": "PBE+D3", "calculation": "lattice dynamics at Γ", "values": {"highest phonon at Γ without LO–TO splitting": 208}, "minus_measured": {"highest phonon at Γ without LO–TO splitting": 3}, "vCPU_hours": 0.02, "longest_run": "Our DFT code, PBE+D3 DFPT Γ-point phonons with their ground state (2 atoms, 8×8×8 k-mesh): 18 s on 4 vCPUs (Intel Xeon)"}, {"method": "rev-vdW-DF2", "program": "VASP 6.6.1", "structure_from": "rev-vdW-DF2", "calculation": "lattice dynamics at Γ", "values": {"highest phonon at Γ without LO–TO splitting": 201}, "minus_measured": {"highest phonon at Γ without LO–TO splitting": -4}}, {"method": "revPBE+D3", "program": "our DFT code", "structure_from": "revPBE+D3", "calculation": "lattice dynamics at Γ", "values": {"highest phonon at Γ without LO–TO splitting": 215}, "minus_measured": {"highest phonon at Γ without LO–TO splitting": 10}, "vCPU_hours": 0.02, "longest_run": "Our DFT code, revPBE+D3 DFPT Γ-point phonons with their ground state (2 atoms, 8×8×8 k-mesh): 18 s on 4 vCPUs (Intel Xeon)"}, {"method": "rVV10", "program": "VASP 6.6.1", "structure_from": "rVV10", "calculation": "lattice dynamics at Γ", "values": {"highest phonon at Γ without LO–TO splitting": 193}, "minus_measured": {"highest phonon at Γ without LO–TO splitting": -12}}, {"method": "vdW-DF-cx", "program": "VASP 6.6.1", "structure_from": "vdW-DF-cx", "calculation": "lattice dynamics at Γ", "values": {"highest phonon at Γ without LO–TO splitting": 206}, "minus_measured": {"highest phonon at Γ without LO–TO splitting": 1}}, {"method": "vdW-DF2", "program": "VASP 6.6.1", "structure_from": "vdW-DF2", "calculation": "lattice dynamics at Γ", "values": {"highest phonon at Γ without LO–TO splitting": 175}, "minus_measured": {"highest phonon at Γ without LO–TO splitting": -30}}, {"method": "vdW-DF3-opt2", "program": "VASP 6.6.1", "structure_from": "vdW-DF3-opt2", "calculation": "lattice dynamics at Γ", "values": {"highest phonon at Γ without LO–TO splitting": 202}, "minus_measured": {"highest phonon at Γ without LO–TO splitting": -3}}], "meta-GGAs": [{"method": "LAK", "program": "VASP 6.6.1", "structure_from": "LAK", "calculation": "lattice dynamics at Γ", "values": {"highest phonon at Γ without LO–TO splitting": 199}, "minus_measured": {"highest phonon at Γ without LO–TO splitting": -6}}, {"method": "MS2", "program": "VASP 6.6.1", "structure_from": "MS2", "calculation": "lattice dynamics at Γ", "values": {"highest phonon at Γ without LO–TO splitting": 206}, "minus_measured": {"highest phonon at Γ without LO–TO splitting": 1}}, {"method": "OFR2", "program": "VASP 6.6.1", "structure_from": "OFR2", "calculation": "lattice dynamics at Γ", "values": {"highest phonon at Γ without LO–TO splitting": 209}, "minus_measured": {"highest phonon at Γ without LO–TO splitting": 4}}, {"method": "revTPSS", "program": "VASP 6.6.1", "structure_from": "revTPSS", "calculation": "lattice dynamics at Γ", "values": {"highest phonon at Γ without LO–TO splitting": 199}, "minus_measured": {"highest phonon at Γ without LO–TO splitting": -6}}, {"method": "r²SCAN", "program": "our DFT code", "structure_from": "r²SCAN", "calculation": "lattice dynamics at Γ", "values": {"highest phonon at Γ without LO–TO splitting": 204}, "minus_measured": {"highest phonon at Γ without LO–TO splitting": -1}, "vCPU_hours": 0.01, "longest_run": "Our DFT code, r²SCAN DFPT Γ-point phonons with their ground state (2 atoms, 7×7×7 k-mesh): 9 s on 4 vCPUs (Intel Xeon)"}, {"method": "r²SCAN+D3", "program": "our DFT code", "structure_from": "r²SCAN+D3", "calculation": "lattice dynamics at Γ", "values": {"highest phonon at Γ without LO–TO splitting": 210}, "minus_measured": {"highest phonon at Γ without LO–TO splitting": 5}, "vCPU_hours": 0.013, "longest_run": "Our DFT code, r²SCAN+D3 DFPT Γ-point phonons with their ground state (2 atoms, 7×7×7 k-mesh): 12 s on 4 vCPUs (Intel Xeon)"}, {"method": "r²SCAN+D4", "program": "our DFT code", "structure_from": "r²SCAN+D4", "calculation": "lattice dynamics at Γ", "values": {"highest phonon at Γ without LO–TO splitting": 208}, "minus_measured": {"highest phonon at Γ without LO–TO splitting": 3}, "vCPU_hours": 0.0044, "longest_run": "Our DFT code, r²SCAN+D4 finite-difference Γ-point phonons with their ground state (2 atoms, 7×7×7 k-mesh): 4 s on 4 vCPUs (Intel Xeon)"}, {"method": "r²SCAN+rVV10", "program": "our DFT code", "structure_from": "r²SCAN+rVV10", "calculation": "lattice dynamics at Γ", "values": {"highest phonon at Γ without LO–TO splitting": 209}, "minus_measured": {"highest phonon at Γ without LO–TO splitting": 4}, "vCPU_hours": 0.016, "longest_run": "Our DFT code, r²SCAN+rVV10 finite-difference Γ-point phonons with their ground state (2 atoms, 7×7×7 k-mesh): 14 s on 4 vCPUs (Intel Xeon)"}, {"method": "r²SCAN-L", "program": "VASP 6.6.1", "structure_from": "r²SCAN-L", "calculation": "lattice dynamics at Γ", "values": {"highest phonon at Γ without LO–TO splitting": 200}, "minus_measured": {"highest phonon at Γ without LO–TO splitting": -5}}, {"method": "SCAN", "program": "VASP 6.6.1", "structure_from": "SCAN", "calculation": "lattice dynamics at Γ", "values": {"highest phonon at Γ without LO–TO splitting": 207}, "minus_measured": {"highest phonon at Γ without LO–TO splitting": 2}}], "hybrid functionals": [{"method": "B3LYP", "program": "our DFT code", "structure_from": "B3LYP", "calculation": "lattice dynamics at Γ", "values": {"highest phonon at Γ without LO–TO splitting": 190}, "minus_measured": {"highest phonon at Γ without LO–TO splitting": -15}, "vCPU_hours": 0.17, "longest_run": "Our DFT code, B3LYP DFPT Γ-point phonons with their ground state (2 atoms, 7×7×7 k-mesh): 38 s on 16 vCPUs (Intel Xeon)"}, {"method": "HSE06", "program": "our DFT code", "structure_from": "HSE06", "calculation": "lattice dynamics at Γ", "values": {"highest phonon at Γ without LO–TO splitting": 202}, "minus_measured": {"highest phonon at Γ without LO–TO splitting": -3}, "vCPU_hours": 0.16, "longest_run": "Our DFT code, HSE06 DFPT Γ-point phonons with their ground state (2 atoms, 7×7×7 k-mesh): 37 s on 16 vCPUs (Intel Xeon)"}, {"method": "HSE06+D3", "program": "our DFT code", "structure_from": "HSE06+D3", "calculation": "lattice dynamics at Γ", "values": {"highest phonon at Γ without LO–TO splitting": 218}, "minus_measured": {"highest phonon at Γ without LO–TO splitting": 13}, "vCPU_hours": 0.16, "longest_run": "Our DFT code, HSE06+D3 DFPT Γ-point phonons with their ground state (2 atoms, 7×7×7 k-mesh): 35 s on 16 vCPUs (Intel Xeon)"}, {"method": "HSEsol", "program": "our DFT code", "structure_from": "HSEsol", "calculation": "lattice dynamics at Γ", "values": {"highest phonon at Γ without LO–TO splitting": 212}, "minus_measured": {"highest phonon at Γ without LO–TO splitting": 7}, "vCPU_hours": 0.16, "longest_run": "Our DFT code, HSEsol DFPT Γ-point phonons with their ground state (2 atoms, 7×7×7 k-mesh): 35 s on 16 vCPUs (Intel Xeon)"}, {"method": "PBE0", "program": "our DFT code", "structure_from": "PBE0", "calculation": "lattice dynamics at Γ", "values": {"highest phonon at Γ without LO–TO splitting": 203}, "minus_measured": {"highest phonon at Γ without LO–TO splitting": -2}, "vCPU_hours": 0.15, "longest_run": "Our DFT code, PBE0 DFPT Γ-point phonons with their ground state (2 atoms, 7×7×7 k-mesh): 33 s on 16 vCPUs (Intel Xeon)"}, {"method": "r²SCAN0", "program": "our DFT code", "structure_from": "r²SCAN0", "calculation": "lattice dynamics at Γ", "values": {"highest phonon at Γ without LO–TO splitting": 208}, "minus_measured": {"highest phonon at Γ without LO–TO splitting": 3}, "vCPU_hours": 0.17, "longest_run": "Our DFT code, r²SCAN0 DFPT Γ-point phonons with their ground state (2 atoms, 7×7×7 k-mesh): 39 s on 16 vCPUs (Intel Xeon)"}, {"method": "r²SCANh", "program": "our DFT code", "structure_from": "r²SCANh", "calculation": "lattice dynamics at Γ", "values": {"highest phonon at Γ without LO–TO splitting": 205}, "minus_measured": {"highest phonon at Γ without LO–TO splitting": 0}, "vCPU_hours": 0.17, "longest_run": "Our DFT code, r²SCANh DFPT Γ-point phonons with their ground state (2 atoms, 7×7×7 k-mesh): 39 s on 16 vCPUs (Intel Xeon)"}]}}